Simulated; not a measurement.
{"formula": "CeCu2Si2", "space_group": "I4/mmm", "property": "magnetic order and moments", "units": {"spin moment of Ce": "μB"}, "notes": ["An ordered moment that is measured by neutrons includes the orbital part, and in an antiferromagnet is lowered by zero-point fluctuations of the spins, while a calculated one is the spin within a sphere.", "An atom's calculated moment is the spin within a sphere whose radius is about 0.4 of its shortest bond. That isn't what is measured: in an ionic crystal it leaves out part of the ion's spin, a tenth in one test. So no difference from a measured moment is worked out.", "The measured volume is a single paper's, mostly at room temperature, and other papers' can differ from it by 1 or 2%.", "The starting structure is a measured one from the Crystallography Open Database, with 5 atoms in the primitive cell.", "Each ground state has the lowest of a few collinear magnetic orders, which needn't be the real crystal's.", "A method without structure_from relaxed the crystal itself. Its time sums all of its runs on this crystal, with any search of magnetic orders. A method with structure_from starts from that ground state, whose runs its time leaves out, and so does one with relaxed_again_from, which then relaxes the crystal by its own method. Runs on elements and free atoms, which many crystals share, are mostly left out too. Machines differ, so like runs' times can differ severalfold. K-points are counted before symmetry."], "measured": [{"quantity": "ordered moment of Ce", "value": 0.1, "conditions": "roughly, at a low temperature, by neutron diffraction, in crystals that order, where others only superconduct", "source": "Stockert et al., “Competition between antiferromagnetism and superconductivity in CeCu₂Si₂”", "remark": "In Ce the orbital moment opposes the spin and is often the larger, so the measured moment can't be compared with a calculated spin, and any nearness of the two is chance."}], "calculated": {"the local density approximation": [{"method": "LDA, of the spin within an atomic sphere", "program": "our DFT code", "values": {"spin moment of Ce": 0.0}, "volume_above_measured_percent": -7.3, "magnetic_order": "none", "vCPU_hours": 0.47, "longest_run": "Our DFT code, LDA single point (10 atoms, 256 k-points, spin-polarised, light settings): 2.6 min on 4 vCPUs (Intel Xeon)"}], "GGAs": [{"method": "AM05, of the spin within an atomic sphere", "program": "VASP 6.6.1", "values": {"spin moment of Ce": 0.0}, "volume_above_measured_percent": -5.1, "magnetic_order": "none"}, {"method": "BLYP, of the spin within an atomic sphere", "program": "our DFT code", "values": {"spin moment of Ce": 0.62}, "volume_above_measured_percent": 5.2, "magnetic_order": "antiferromagnetic", "vCPU_hours": 6.5, "longest_run": "Our DFT code, BLYP single point (10 atoms, 576 k-points, spin-polarised): 6.0 min on 16 vCPUs (AMD EPYC)"}, {"method": "PBE, of the spin within an atomic sphere", "program": "our DFT code", "values": {"spin moment of Ce": 0.36}, "volume_above_measured_percent": -1.1, "magnetic_order": "antiferromagnetic, undecided", "vCPU_hours": 1.3, "longest_run": "Our DFT code, PBE single point (5 atoms, 1,125 k-points, spin-polarised): 88 s on 16 vCPUs (Intel Xeon)"}, {"method": "PBEsol, of the spin within an atomic sphere", "program": "our DFT code", "values": {"spin moment of Ce": 0.0}, "volume_above_measured_percent": -5.0, "magnetic_order": "none", "vCPU_hours": 0.7, "longest_run": "Our DFT code, PBEsol single point (10 atoms, 256 k-points, spin-polarised, light settings): 2.8 min on 4 vCPUs (Intel Xeon)"}, {"method": "revPBE, of the spin within an atomic sphere", "program": "our DFT code", "values": {"spin moment of Ce": 0.43}, "volume_above_measured_percent": 0.7, "magnetic_order": "antiferromagnetic, undecided", "vCPU_hours": 1.1, "longest_run": "Our DFT code, revPBE relaxation (5 atoms, 512 k-points, spin-polarised, 5 steps): 81 s on 4 vCPUs (Intel Xeon)"}, {"method": "RPBE, of the spin within an atomic sphere", "program": "our DFT code", "values": {"spin moment of Ce": 0.45}, "volume_above_measured_percent": 1.4, "magnetic_order": "antiferromagnetic, undecided", "vCPU_hours": 1.3, "longest_run": "Our DFT code, RPBE single point (10 atoms, 576 k-points, spin-polarised): 82 s on 4 vCPUs (AMD EPYC)"}], "GGAs with dispersion forces": [{"method": "BEEF-vdW, of the spin within an atomic sphere", "program": "VASP 6.6.1", "values": {"spin moment of Ce": 0.75}, "volume_above_measured_percent": 0.9, "magnetic_order": "antiferromagnetic"}, {"method": "optB86b-vdW, of the spin within an atomic sphere", "program": "VASP 6.6.1", "values": {"spin moment of Ce": 0.45}, "volume_above_measured_percent": -2.3, "magnetic_order": "antiferromagnetic, undecided"}, {"method": "optB88-vdW, of the spin within an atomic sphere", "program": "VASP 6.6.1", "values": {"spin moment of Ce": 0.53}, "volume_above_measured_percent": -0.2, "magnetic_order": "antiferromagnetic, undecided"}, {"method": "PBE+D3, of the spin within an atomic sphere", "program": "our DFT code", "values": {"spin moment of Ce": 0.0}, "volume_above_measured_percent": -5.2, "magnetic_order": "none", "vCPU_hours": 0.65, "longest_run": "Our DFT code, PBE+D3 single point (10 atoms, 256 k-points, spin-polarised, light settings): 2.5 min on 4 vCPUs (Intel Xeon)"}, {"method": "rev-vdW-DF2, of the spin within an atomic sphere", "program": "VASP 6.6.1", "values": {"spin moment of Ce": 0.46}, "volume_above_measured_percent": -2.1, "magnetic_order": "antiferromagnetic, undecided"}, {"method": "revPBE+D3, of the spin within an atomic sphere", "program": "our DFT code", "values": {"spin moment of Ce": 0.0}, "volume_above_measured_percent": -7.1, "magnetic_order": "none", "vCPU_hours": 0.55, "longest_run": "Our DFT code, revPBE+D3 single point (10 atoms, 256 k-points, spin-polarised, light settings): 3.2 min on 4 vCPUs (Intel Xeon)"}, {"method": "rVV10, of the spin within an atomic sphere", "program": "VASP 6.6.1", "values": {"spin moment of Ce": 0.0}, "volume_above_measured_percent": 0.6, "magnetic_order": "none, undecided"}, {"method": "vdW-DF-cx, of the spin within an atomic sphere", "program": "VASP 6.6.1", "values": {"spin moment of Ce": 0.0}, "volume_above_measured_percent": -3.6, "magnetic_order": "none, undecided"}, {"method": "vdW-DF2, of the spin within an atomic sphere", "program": "VASP 6.6.1", "caution": "Some of these results are doubtful; see the notes after them.", "values": {"spin moment of Ce": 0.83}, "volume_above_measured_percent": 9.1, "magnetic_order": "antiferromagnetic, undecided", "notes_on_the_results": {"notes": ["In our runs on such 4f spins, the parallel order and the best opposed one mostly lie within a few meV, so a difference this large probably comes from another filling of the 4f orbitals. It isn't counted as a coupling of the spins, and the order is in doubt."]}}, {"method": "vdW-DF3-opt2, of the spin within an atomic sphere", "program": "VASP 6.6.1", "values": {"spin moment of Ce": 0.45}, "volume_above_measured_percent": -2.5, "magnetic_order": "antiferromagnetic, undecided"}], "meta-GGAs": [{"method": "r²SCAN+D3, of the spin within an atomic sphere", "program": "our DFT code", "values": {"spin moment of Ce": 0.77}, "volume_above_measured_percent": -3.2, "magnetic_order": "antiferromagnetic", "vCPU_hours": 5.4, "longest_run": "Our DFT code, r²SCAN+D3 relaxation (10 atoms, 240 k-points, spin-polarised, 4 steps): 5.8 min on 16 vCPUs (Intel Xeon)"}, {"method": "r²SCAN+D4, of the spin within an atomic sphere", "program": "our DFT code", "values": {"spin moment of Ce": 0.78}, "volume_above_measured_percent": -2.4, "magnetic_order": "antiferromagnetic", "vCPU_hours": 6.5, "longest_run": "Our DFT code, r²SCAN+D4 single point (10 atoms, 576 k-points, spin-polarised): 8.0 min on 16 vCPUs (AMD EPYC)"}, {"method": "r²SCAN+rVV10, of the spin within an atomic sphere", "program": "our DFT code", "values": {"spin moment of Ce": 0.78}, "volume_above_measured_percent": -2.2, "magnetic_order": "antiferromagnetic", "vCPU_hours": 4.5, "longest_run": "Our DFT code, r²SCAN+rVV10 single point (10 atoms, 576 k-points, spin-polarised): 3.4 min on 16 vCPUs (AMD EPYC)"}, {"method": "r²SCAN, of the spin within an atomic sphere", "program": "our DFT code", "values": {"spin moment of Ce": 0.8}, "volume_above_measured_percent": -1.2, "magnetic_order": "antiferromagnetic", "vCPU_hours": 8.2, "longest_run": "Our DFT code, r²SCAN single point (10 atoms, 576 k-points, spin-polarised): 12 min on 16 vCPUs (Intel Xeon)"}, {"method": "r²SCAN, of the spin within an atomic sphere", "program": "VASP 6.6.1", "caution": "Some of these results are doubtful; see the notes after them.", "values": {"spin moment of Ce": 0.8}, "volume_above_measured_percent": -1.1, "magnetic_order": "antiferromagnetic, undecided", "notes_on_the_results": {"notes": ["In our runs on such 4f spins, the parallel order and the best opposed one mostly lie within a few meV, so a difference this large probably comes from another filling of the 4f orbitals. It isn't counted as a coupling of the spins, and the order is in doubt."]}}], "hybrid functionals": [{"method": "HSE06+D3, of the spin within an atomic sphere", "program": "our DFT code", "values": {"spin moment of Ce": 0.95}, "volume_above_measured_percent": -4.5, "magnetic_order": "antiferromagnetic, undecided", "vCPU_hours": 24, "longest_run": "Our DFT code, HSE06+D3 relaxation (10 atoms, 108 k-points, spin-polarised, 5 steps): 42 min on 16 vCPUs (AMD EPYC)"}, {"method": "HSE06, of the spin within an atomic sphere", "program": "our DFT code", "values": {"spin moment of Ce": 0.97}, "volume_above_measured_percent": 0.9, "magnetic_order": "antiferromagnetic, undecided", "vCPU_hours": 20, "longest_run": "Our DFT code, HSE06 relaxation (10 atoms, 108 k-points, spin-polarised, 5 steps): 20 min on 16 vCPUs (AMD EPYC)"}, {"method": "r²SCAN0, of the spin within an atomic sphere", "program": "our DFT code", "values": {"spin moment of Ce": 0.99}, "volume_above_measured_percent": 0.2, "magnetic_order": "antiferromagnetic, undecided", "vCPU_hours": 26, "longest_run": "Our DFT code, r²SCAN0 relaxation (10 atoms, 108 k-points, spin-polarised, 5 steps): 27 min on 16 vCPUs (AMD EPYC)"}, {"method": "r²SCANh, of the spin within an atomic sphere", "program": "our DFT code", "values": {"spin moment of Ce": 0.95}, "volume_above_measured_percent": -0.2, "magnetic_order": "antiferromagnetic, undecided", "vCPU_hours": 19, "longest_run": "Our DFT code, r²SCANh relaxation (10 atoms, 108 k-points, spin-polarised, 4 steps): 17 min on 16 vCPUs (AMD EPYC)"}]}, "without_a_value": [{"methods": ["LAK in VASP", "SCAN in VASP", "MS2 in VASP"], "why": "It gave no result. The electrons settled in another state when the bands were calculated."}]}